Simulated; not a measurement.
{"formula": "VSe2", "space_group": "P-3m1", "property": "magnetic order and moments", "units": {}, "notes": ["The starting structure is a calculated one from the Materials Project, with 3 atoms in the primitive cell.", "The ground states with a U are in PBE+U (U = 2.4 eV on V).", "Each ground state has the lowest of a few collinear magnetic orders, which needn't be the real crystal's.", "A method without structure_from relaxed the crystal itself. Its time sums all of its runs on this crystal, with any search of magnetic orders. A method with structure_from starts from that ground state, whose runs its time leaves out, and so does one with relaxed_again_from, which then relaxes the crystal by its own method. Runs on elements and free atoms, which many crystals share, are mostly left out too. Machines differ, so like runs' times can differ severalfold. K-points are counted before symmetry."], "notes_on_several_methods": [{"methods": ["AM05, among collinear orders", "BLYP, among collinear orders", "PBE, among collinear orders", "PBEsol, among collinear orders", "revPBE, among collinear orders", "RPBE, among collinear orders", "BEEF-vdW, among collinear orders", "optB86b-vdW, among collinear orders", "optB88-vdW, among collinear orders", "PBE+D3, among collinear orders", "rev-vdW-DF2, among collinear orders", "revPBE+D3, among collinear orders", "rVV10, among collinear orders", "vdW-DF-cx, among collinear orders", "vdW-DF2, among collinear orders", "vdW-DF3-opt2, among collinear orders", "LAK, among collinear orders", "MS2, among collinear orders", "OFR2, among collinear orders", "revTPSS, among collinear orders", "r²SCAN+D3, among collinear orders", "r²SCAN+D4, among collinear orders", "r²SCAN+rVV10, among collinear orders", "r²SCAN, among collinear orders", "r²SCAN-L, among collinear orders", "SCAN, among collinear orders"], "note": "The ground state's runs didn't search the filling of the open d or f shell, so a state of lower energy, perhaps with a gap, may have been missed."}], "measured": [{"quantity": "magnetic order", "value": "none", "source": "quoted by Ding et al., arXiv:2102.11444, 2021"}], "calculated": {"the local density approximation": [{"method": "LDA, among collinear orders", "program": "our DFT code", "values": {"magnetic order": "none"}, "vCPU_hours": 0.28, "longest_run": "Our DFT code, LDA relaxation (3 atoms, 4,400 k-points, spin-polarised, 5 steps): 20 s on 16 vCPUs (Intel Xeon)"}], "GGAs": [{"method": "AM05, among collinear orders", "program": "VASP 6.6.1", "qualified_as": {"magnetic order": "undecided"}, "caution": "Some of these results are doubtful; see the notes after them.", "values": {"magnetic order": "ferromagnetic"}, "notes_on_the_results": {"notes": ["Its relaxation moved far from the starting structure, so its bonding may differ from the real crystal's."]}}, {"method": "BLYP, among collinear orders", "program": "our DFT code", "qualified_as": {"magnetic order": "undecided"}, "caution": "Some of these results are doubtful; see the notes after them.", "values": {"magnetic order": "ferromagnetic"}, "vCPU_hours": 1.8, "longest_run": "Our DFT code, BLYP relaxation (12 atoms, 96 k-points, spin-polarised, cell with vacuum, 18 steps): 1.7 min on 16 vCPUs (Intel Xeon)", "notes_on_the_results": {"notes": ["Its relaxation moved far from the starting structure, so its bonding may differ from the real crystal's.", "Its layers, chains or molecules are all but unbound in this functional, so its volume probably depends on where the relaxation stopped."]}}, {"method": "PBE, among collinear orders", "program": "our DFT code", "qualified_as": {"magnetic order": "undecided"}, "values": {"magnetic order": "antiferromagnetic"}, "vCPU_hours": 1.2, "longest_run": "Our DFT code, PBE relaxation (12 atoms, 1,000 k-points, spin-polarised, 4 steps): 2.1 min on 16 vCPUs (Intel Xeon)"}, {"method": "PBEsol, among collinear orders", "program": "our DFT code", "qualified_as": {"magnetic order": "undecided"}, "values": {"magnetic order": "antiferromagnetic"}, "vCPU_hours": 0.64, "longest_run": "Our DFT code, PBEsol relaxation (3 atoms, 4,356 k-points, spin-polarised, 6 steps): 38 s on 16 vCPUs (Intel Xeon)"}, {"method": "revPBE, among collinear orders", "program": "our DFT code", "qualified_as": {"magnetic order": "undecided"}, "caution": "Some of these results are doubtful; see the notes after them.", "values": {"magnetic order": "antiferromagnetic"}, "vCPU_hours": 2.2, "longest_run": "Our DFT code, revPBE relaxation (12 atoms, 120 k-points, spin-polarised, 14 steps): 1.8 min on 16 vCPUs (Intel Xeon)", "notes_on_the_results": {"notes": ["Its relaxed structure has space group P2_1/m.", "Its layers, chains or molecules are all but unbound in this functional, so its volume probably depends on where the relaxation stopped."]}}, {"method": "RPBE, among collinear orders", "program": "our DFT code", "qualified_as": {"magnetic order": "undecided"}, "caution": "Some of these results are doubtful; see the notes after them.", "values": {"magnetic order": "antiferromagnetic"}, "vCPU_hours": 2.9, "longest_run": "Our DFT code, RPBE single point with band energies (12 atoms, 800 k-points, bands at 204 k-points, spin-polarised): 4.0 min on 16 vCPUs (Intel Xeon)", "notes_on_the_results": {"notes": ["Its relaxed structure has space group P2_1/m.", "Its layers, chains or molecules are all but unbound in this functional, so its volume probably depends on where the relaxation stopped."]}}], "GGAs with dispersion forces": [{"method": "BEEF-vdW, among collinear orders", "program": "VASP 6.6.1", "qualified_as": {"magnetic order": "undecided"}, "values": {"magnetic order": "ferromagnetic"}}, {"method": "optB86b-vdW, among collinear orders", "program": "VASP 6.6.1", "qualified_as": {"magnetic order": "undecided"}, "values": {"magnetic order": "ferromagnetic"}}, {"method": "optB88-vdW, among collinear orders", "program": "VASP 6.6.1", "qualified_as": {"magnetic order": "undecided"}, "values": {"magnetic order": "ferromagnetic"}}, {"method": "PBE+D3, among collinear orders", "program": "our DFT code", "qualified_as": {"magnetic order": "undecided"}, "values": {"magnetic order": "antiferromagnetic"}, "vCPU_hours": 0.56, "longest_run": "Our DFT code, PBE+D3 relaxation (6 atoms, 2,178 k-points, spin-polarised, 7 steps): 33 s on 16 vCPUs (Intel Xeon)"}, {"method": "rev-vdW-DF2, among collinear orders", "program": "VASP 6.6.1", "qualified_as": {"magnetic order": "undecided"}, "values": {"magnetic order": "ferromagnetic"}}, {"method": "revPBE+D3, among collinear orders", "program": "our DFT code", "qualified_as": {"magnetic order": "undecided"}, "values": {"magnetic order": "antiferromagnetic"}, "vCPU_hours": 0.6, "longest_run": "Our DFT code, revPBE+D3 relaxation (3 atoms, 4,356 k-points, spin-polarised, 6 steps): 23 s on 16 vCPUs (Intel Xeon)"}, {"method": "rVV10, among collinear orders", "program": "VASP 6.6.1", "qualified_as": {"magnetic order": "undecided"}, "values": {"magnetic order": "ferromagnetic"}}, {"method": "vdW-DF-cx, among collinear orders", "program": "VASP 6.6.1", "qualified_as": {"magnetic order": "undecided"}, "values": {"magnetic order": "antiferromagnetic"}}, {"method": "vdW-DF2, among collinear orders", "program": "VASP 6.6.1", "qualified_as": {"magnetic order": "undecided"}, "values": {"magnetic order": "ferromagnetic"}}, {"method": "vdW-DF3-opt2, among collinear orders", "program": "VASP 6.6.1", "qualified_as": {"magnetic order": "undecided"}, "values": {"magnetic order": "ferromagnetic"}}], "meta-GGAs": [{"method": "LAK, among collinear orders", "program": "VASP 6.6.1", "qualified_as": {"magnetic order": "undecided"}, "values": {"magnetic order": "ferromagnetic"}}, {"method": "MS2, among collinear orders", "program": "VASP 6.6.1", "qualified_as": {"magnetic order": "undecided"}, "notes": ["In our tests on magnetic metals, MS2's runs in VASP on one structure settled in states up to 0.17 eV per atom apart."], "caution": "Some of these results are doubtful; see the notes after them.", "values": {"magnetic order": "ferromagnetic"}, "notes_on_the_results": {"notes": ["Another order, which lay 2.2 meV per V above parallel spins in the rougher runs, has no final run on this state's structure. So their lead may be smaller, and none is counted."]}}, {"method": "OFR2, among collinear orders", "program": "VASP 6.6.1", "qualified_as": {"magnetic order": "undecided"}, "values": {"magnetic order": "antiferromagnetic"}}, {"method": "revTPSS, among collinear orders", "program": "VASP 6.6.1", "qualified_as": {"magnetic order": "undecided"}, "values": {"magnetic order": "ferromagnetic"}}, {"method": "r²SCAN+D3, among collinear orders", "program": "our DFT code", "qualified_as": {"magnetic order": "undecided"}, "notes": ["In our tests, without D3, r²SCAN made most magnetic metals' net moments too large, a few by over half. A weak moment can be several times too large, and even a large one may not be real."], "values": {"magnetic order": "ferromagnetic"}, "vCPU_hours": 2.0, "longest_run": "Our DFT code, r²SCAN+D3 relaxation (12 atoms, 1,152 k-points, spin-polarised, 6 steps): 2.5 min on 16 vCPUs (Intel Xeon)"}, {"method": "r²SCAN+D4, among collinear orders", "program": "our DFT code", "qualified_as": {"magnetic order": "undecided"}, "notes": ["In our tests, without D4, r²SCAN made most magnetic metals' net moments too large, a few by over half. A weak moment can be several times too large, and even a large one may not be real."], "values": {"magnetic order": "ferromagnetic"}, "vCPU_hours": 1.4, "longest_run": "Our DFT code, r²SCAN+D4 relaxation (6 atoms, 800 k-points, spin-polarised, 5 steps): 56 s on 16 vCPUs (Intel Xeon)"}, {"method": "r²SCAN+rVV10, among collinear orders", "program": "our DFT code", "qualified_as": {"magnetic order": "undecided"}, "notes": ["In our tests, without rVV10, r²SCAN made most magnetic metals' net moments too large, a few by over half. A weak moment can be several times too large, and even a large one may not be real."], "values": {"magnetic order": "ferromagnetic"}, "vCPU_hours": 1.6, "H100_GPU_hours": 0.0014, "longest_run": "Our DFT code, r²SCAN+rVV10 relaxation (12 atoms, 1,152 k-points, spin-polarised, 4 steps): 2.4 min on 16 vCPUs (AMD EPYC)"}, {"method": "r²SCAN, among collinear orders", "program": "our DFT code", "qualified_as": {"magnetic order": "undecided"}, "notes": ["In our tests r²SCAN made most magnetic metals' net moments too large, a few by over half. A weak moment can be several times too large, and even a large one may not be real."], "values": {"magnetic order": "ferromagnetic"}, "vCPU_hours": 1.7, "longest_run": "Our DFT code, r²SCAN relaxation (12 atoms, 192 k-points, spin-polarised, 7 steps): 1.7 min on 16 vCPUs (Intel Xeon)"}, {"method": "r²SCAN, among collinear orders", "program": "VASP 6.6.1", "qualified_as": {"magnetic order": "undecided"}, "notes": ["In our tests r²SCAN made most magnetic metals' net moments too large, a few by over half. A weak moment can be several times too large, and even a large one may not be real."], "values": {"magnetic order": "ferromagnetic"}}, {"method": "SCAN, among collinear orders", "program": "VASP 6.6.1", "qualified_as": {"magnetic order": "undecided"}, "values": {"magnetic order": "ferromagnetic"}}], "functionals with a Hubbard U": [{"method": "PBE+U, among collinear orders", "program": "our DFT code", "qualified_as": {"magnetic order": "undecided"}, "values": {"magnetic order": "ferromagnetic"}, "vCPU_hours": 2.2, "longest_run": "Our DFT code, PBE+U relaxation (6 atoms, 1,568 k-points, spin-polarised, 5 steps): 77 s on 16 vCPUs (Intel Xeon)"}], "hybrid functionals": [{"method": "HSE06+D3, among a few collinear orders from r²SCAN's search", "program": "our DFT code", "values": {"magnetic order": "antiferromagnetic"}, "vCPU_hours": 26, "H100_GPU_hours": 0.0014, "longest_run": "Our DFT code, HSE06+D3 relaxation (6 atoms, 225 k-points, spin-polarised, 10 steps): 46 min on 16 vCPUs (AMD EPYC)"}, {"method": "HSE06, among a few collinear orders from r²SCAN's search", "program": "our DFT code", "values": {"magnetic order": "antiferromagnetic"}, "vCPU_hours": 100, "longest_run": "Our DFT code, HSE06 relaxation (6 atoms, 96 k-points, spin-polarised, 8 steps): 4.5 h on 16 vCPUs (AMD EPYC)"}, {"method": "HSEsol, among a few collinear orders from r²SCAN's search", "program": "our DFT code", "qualified_as": {"magnetic order": "undecided"}, "values": {"magnetic order": "antiferromagnetic"}, "vCPU_hours": 21, "longest_run": "Our DFT code, HSEsol relaxation (6 atoms, 225 k-points, spin-polarised, 7 steps): 34 min on 16 vCPUs (AMD EPYC)"}, {"method": "PBE0, among a few collinear orders from r²SCAN's search", "program": "our DFT code", "qualified_as": {"magnetic order": "undecided"}, "values": {"magnetic order": "ferromagnetic"}, "vCPU_hours": 19, "longest_run": "Our DFT code, PBE0 single point (6 atoms, 225 k-points, spin-polarised): 45 min on 16 vCPUs (Intel Xeon)"}, {"method": "r²SCAN0, among a few collinear orders from r²SCAN's search", "program": "our DFT code", "values": {"magnetic order": "antiferromagnetic"}, "vCPU_hours": 29, "longest_run": "Our DFT code, r²SCAN0 relaxation (6 atoms, 225 k-points, spin-polarised, 10 steps): 70 min on 16 vCPUs (AMD EPYC)"}, {"method": "r²SCANh, among a few collinear orders from r²SCAN's search", "program": "our DFT code", "values": {"magnetic order": "antiferromagnetic"}, "vCPU_hours": 34, "longest_run": "Our DFT code, r²SCANh relaxation (6 atoms, 225 k-points, spin-polarised, 8 steps): 77 min on 16 vCPUs (Intel Xeon)"}]}, "without_a_value": [{"methods": ["B3LYP in our DFT code"], "why": "It gave no result. It was stopped before it finished."}], "notes_on_the_results": {"notes_on_several_methods": [{"methods": ["MS2, among collinear orders", "PBE+U, among collinear orders", "HSE06+D3, among a few collinear orders from r²SCAN's search", "r²SCAN0, among a few collinear orders from r²SCAN's search"], "note": "Its relaxed structure has space group C2/m."}]}}